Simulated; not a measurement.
{"formula": "BaZn2As2", "space_group": "Pnma", "property": "cell", "units": {"volume": "Å³ per atom", "a": "Å", "b": "Å", "c": "Å"}, "notes": ["The measured volume is a single paper's, mostly at room temperature, and other papers' can differ from it by 1 or 2%.", "A calculated cell leaves out zero-point and thermal expansion, unless its method names them.", "The starting structure is a measured one from the Crystallography Open Database, with 20 atoms in the primitive cell.", "A method without structure_from relaxed the crystal itself. Its time sums all of its runs on this crystal, with any search of magnetic orders. A method with structure_from starts from that ground state, whose runs its time leaves out, and so does one with relaxed_again_from, which then relaxes the crystal by its own method. Runs on elements and free atoms, which many crystals share, are mostly left out too. Machines differ, so like runs' times can differ severalfold. K-points are counted before symmetry."], "measured": [{"quantity": "volume", "value": 23.18, "conditions": "at an unlisted temperature", "source": "Zeitschrift für Naturforschung B 33, 151, 1978; COD 7221354"}, {"quantity": "a", "value": 10.01, "conditions": "at an unlisted temperature", "source": "Zeitschrift für Naturforschung B 33, 151, 1978; COD 7221354"}, {"quantity": "b", "value": 4.246, "conditions": "at an unlisted temperature", "source": "Zeitschrift für Naturforschung B 33, 151, 1978; COD 7221354"}, {"quantity": "c", "value": 10.91, "conditions": "at an unlisted temperature", "source": "Zeitschrift für Naturforschung B 33, 151, 1978; COD 7221354"}], "calculated": {"the local density approximation": [{"method": "LDA", "program": "our DFT code", "values": {"volume": 21.65, "a": 9.759, "b": 4.163, "c": 10.656}, "minus_measured": {"volume": -1.53, "a": -0.251, "b": -0.083, "c": -0.254}, "volume_above_measured_percent": -6.6, "vCPU_hours": 0.42, "longest_run": "Our DFT code, LDA single point (20 atoms, 84 k-points, spin-polarised, light settings): 37 s on 4 vCPUs (AMD EPYC)"}], "GGAs": [{"method": "AM05", "program": "VASP 6.6.1", "values": {"volume": 22.55, "a": 9.91, "b": 4.221, "c": 10.78}, "minus_measured": {"volume": -0.63, "a": -0.1, "b": -0.025, "c": -0.13}, "volume_above_measured_percent": -2.8}, {"method": "BLYP", "program": "our DFT code", "values": {"volume": 25.56, "a": 10.461, "b": 4.372, "c": 11.178}, "minus_measured": {"volume": 2.38, "a": 0.451, "b": 0.126, "c": 0.268}, "volume_above_measured_percent": 10.2, "vCPU_hours": 0.35, "longest_run": "Our DFT code, BLYP single point (20 atoms, 96 k-points): 33 s on 4 vCPUs (AMD EPYC)"}, {"method": "PBE", "program": "VASP 6.6.1", "values": {"volume": 23.77, "a": 10.118, "b": 4.289, "c": 10.957}, "minus_measured": {"volume": 0.59, "a": 0.108, "b": 0.043, "c": 0.047}, "volume_above_measured_percent": 2.5}, {"method": "PBE", "program": "our DFT code", "values": {"volume": 23.74, "a": 10.117, "b": 4.283, "c": 10.957}, "minus_measured": {"volume": 0.56, "a": 0.107, "b": 0.037, "c": 0.047}, "volume_above_measured_percent": 2.4, "vCPU_hours": 0.36, "longest_run": "Our DFT code, PBE single point (20 atoms, 96 k-points): 35 s on 4 vCPUs (AMD EPYC)"}, {"method": "PBEsol", "program": "our DFT code", "values": {"volume": 22.41, "a": 9.88, "b": 4.21, "c": 10.776}, "minus_measured": {"volume": -0.77, "a": -0.13, "b": -0.036, "c": -0.134}, "volume_above_measured_percent": -3.3, "vCPU_hours": 0.32, "longest_run": "Our DFT code, PBEsol single point (20 atoms, 96 k-points): 39 s on 4 vCPUs (AMD EPYC)"}, {"method": "PBEsol", "program": "VASP 6.6.1", "values": {"volume": 22.45, "a": 9.886, "b": 4.217, "c": 10.772}, "minus_measured": {"volume": -0.73, "a": -0.124, "b": -0.029, "c": -0.138}, "volume_above_measured_percent": -3.2}, {"method": "revPBE", "program": "our DFT code", "values": {"volume": 24.42, "a": 10.234, "b": 4.319, "c": 11.051}, "minus_measured": {"volume": 1.24, "a": 0.224, "b": 0.073, "c": 0.141}, "volume_above_measured_percent": 5.3, "vCPU_hours": 0.25, "longest_run": "Our DFT code, revPBE single point (20 atoms, 96 k-points): 36 s on 4 vCPUs (AMD EPYC)"}, {"method": "RPBE", "program": "our DFT code", "values": {"volume": 24.69, "a": 10.28, "b": 4.333, "c": 11.086}, "minus_measured": {"volume": 1.51, "a": 0.27, "b": 0.087, "c": 0.176}, "volume_above_measured_percent": 6.5, "vCPU_hours": 0.42, "longest_run": "Our DFT code, RPBE single point (20 atoms, 96 k-points): 40 s on 4 vCPUs (AMD EPYC)"}], "GGAs with dispersion forces": [{"method": "BEEF-vdW", "program": "VASP 6.6.1", "values": {"volume": 24.29, "a": 10.201, "b": 4.312, "c": 11.045}, "minus_measured": {"volume": 1.11, "a": 0.191, "b": 0.066, "c": 0.135}, "volume_above_measured_percent": 4.8}, {"method": "optB86b-vdW", "program": "VASP 6.6.1", "values": {"volume": 23.01, "a": 9.964, "b": 4.247, "c": 10.876}, "minus_measured": {"volume": -0.17, "a": -0.046, "b": 0.001, "c": -0.034}, "volume_above_measured_percent": -0.7}, {"method": "optB88-vdW", "program": "VASP 6.6.1", "values": {"volume": 23.55, "a": 10.063, "b": 4.276, "c": 10.946}, "minus_measured": {"volume": 0.37, "a": 0.053, "b": 0.03, "c": 0.036}, "volume_above_measured_percent": 1.6}, {"method": "PBE+D3", "program": "our DFT code", "values": {"volume": 22.63, "a": 9.906, "b": 4.215, "c": 10.84}, "minus_measured": {"volume": -0.55, "a": -0.104, "b": -0.031, "c": -0.07}, "volume_above_measured_percent": -2.4, "vCPU_hours": 0.37, "longest_run": "Our DFT code, PBE+D3 single point (20 atoms, 96 k-points): 34 s on 4 vCPUs (AMD EPYC)"}, {"method": "rev-vdW-DF2", "program": "VASP 6.6.1", "values": {"volume": 23.17, "a": 9.986, "b": 4.259, "c": 10.893}, "minus_measured": {"volume": -0.01, "a": -0.024, "b": 0.013, "c": -0.017}, "volume_above_measured_percent": -0.1}, {"method": "revPBE+D3", "program": "our DFT code", "values": {"volume": 22.29, "a": 9.839, "b": 4.188, "c": 10.819}, "minus_measured": {"volume": -0.89, "a": -0.171, "b": -0.058, "c": -0.091}, "volume_above_measured_percent": -3.8, "vCPU_hours": 0.32, "longest_run": "Our DFT code, revPBE+D3 single point (20 atoms, 96 k-points): 37 s on 4 vCPUs (AMD EPYC)"}, {"method": "rVV10", "program": "VASP 6.6.1", "values": {"volume": 24.2, "a": 10.152, "b": 4.315, "c": 11.047}, "minus_measured": {"volume": 1.02, "a": 0.142, "b": 0.069, "c": 0.137}, "volume_above_measured_percent": 4.4}, {"method": "vdW-DF-cx", "program": "VASP 6.6.1", "values": {"volume": 22.59, "a": 9.887, "b": 4.225, "c": 10.817}, "minus_measured": {"volume": -0.59, "a": -0.123, "b": -0.021, "c": -0.093}, "volume_above_measured_percent": -2.5}, {"method": "vdW-DF2", "program": "VASP 6.6.1", "values": {"volume": 26.43, "a": 10.53, "b": 4.417, "c": 11.365}, "minus_measured": {"volume": 3.25, "a": 0.52, "b": 0.171, "c": 0.455}, "volume_above_measured_percent": 14.0}, {"method": "vdW-DF3-opt2", "program": "VASP 6.6.1", "values": {"volume": 23.02, "a": 9.967, "b": 4.247, "c": 10.875}, "minus_measured": {"volume": -0.16, "a": -0.043, "b": 0.001, "c": -0.035}, "volume_above_measured_percent": -0.7}], "meta-GGAs": [{"method": "LAK", "program": "VASP 6.6.1", "values": {"volume": 24.35, "a": 10.246, "b": 4.303, "c": 11.044}, "minus_measured": {"volume": 1.17, "a": 0.236, "b": 0.057, "c": 0.134}, "volume_above_measured_percent": 5.0}, {"method": "MS2", "program": "VASP 6.6.1", "values": {"volume": 22.57, "a": 9.893, "b": 4.222, "c": 10.809}, "minus_measured": {"volume": -0.61, "a": -0.117, "b": -0.024, "c": -0.101}, "volume_above_measured_percent": -2.6}, {"method": "revTPSS", "program": "VASP 6.6.1", "values": {"volume": 22.66, "a": 9.861, "b": 4.236, "c": 10.85}, "minus_measured": {"volume": -0.52, "a": -0.149, "b": -0.01, "c": -0.06}, "volume_above_measured_percent": -2.3}, {"method": "r²SCAN", "program": "our DFT code", "values": {"volume": 23.16, "a": 10.032, "b": 4.246, "c": 10.874}, "minus_measured": {"volume": -0.02, "a": 0.022, "b": 0.0, "c": -0.036}, "volume_above_measured_percent": -0.1, "vCPU_hours": 0.46, "longest_run": "Our DFT code, r²SCAN single point with band energies (20 atoms, 60 k-points, bands at 72 k-points): 77 s on 4 vCPUs (Intel Xeon)"}, {"method": "r²SCAN", "program": "VASP 6.6.1", "values": {"volume": 23.17, "a": 10.026, "b": 4.254, "c": 10.865}, "minus_measured": {"volume": -0.01, "a": 0.016, "b": 0.008, "c": -0.045}, "volume_above_measured_percent": -0.1}, {"method": "r²SCAN", "program": "ABINIT 10.8.3", "values": {"volume": 23.29, "a": 10.052, "b": 4.255, "c": 10.892}, "minus_measured": {"volume": 0.11, "a": 0.042, "b": 0.009, "c": -0.018}, "volume_above_measured_percent": 0.5}, {"method": "r²SCAN+D3", "program": "our DFT code", "values": {"volume": 22.68, "a": 9.944, "b": 4.219, "c": 10.816}, "minus_measured": {"volume": -0.5, "a": -0.066, "b": -0.027, "c": -0.094}, "volume_above_measured_percent": -2.2, "vCPU_hours": 0.3, "longest_run": "Our DFT code, r²SCAN+D3 single point (20 atoms, 96 k-points): 44 s on 4 vCPUs (AMD EPYC)"}, {"method": "r²SCAN+D4", "program": "our DFT code", "values": {"volume": 22.88, "a": 9.98, "b": 4.231, "c": 10.839}, "minus_measured": {"volume": -0.3, "a": -0.03, "b": -0.015, "c": -0.071}, "volume_above_measured_percent": -1.3, "vCPU_hours": 0.3, "longest_run": "Our DFT code, r²SCAN+D4 single point (20 atoms, 96 k-points): 45 s on 4 vCPUs (AMD EPYC)"}, {"method": "r²SCAN+rVV10", "program": "our DFT code", "values": {"volume": 22.79, "a": 9.952, "b": 4.228, "c": 10.832}, "minus_measured": {"volume": -0.39, "a": -0.058, "b": -0.018, "c": -0.078}, "volume_above_measured_percent": -1.7, "vCPU_hours": 0.33, "longest_run": "Our DFT code, r²SCAN+rVV10 relaxation (20 atoms, 40 k-points, 5 steps): 1.8 min on 4 vCPUs (AMD EPYC 7R43)"}, {"method": "r²SCAN-L", "program": "VASP 6.6.1", "values": {"volume": 23.44, "a": 10.071, "b": 4.267, "c": 10.911}, "minus_measured": {"volume": 0.26, "a": 0.061, "b": 0.021, "c": 0.001}, "volume_above_measured_percent": 1.1}, {"method": "SCAN", "program": "VASP 6.6.1", "values": {"volume": 22.94, "a": 10, "b": 4.235, "c": 10.836}, "minus_measured": {"volume": -0.24, "a": -0.01, "b": -0.011, "c": -0.074}, "volume_above_measured_percent": -1.0}], "hybrid functionals": [{"method": "B3LYP", "program": "our DFT code", "values": {"volume": 24.74, "a": 10.335, "b": 4.327, "c": 11.063}, "minus_measured": {"volume": 1.56, "a": 0.325, "b": 0.081, "c": 0.153}, "volume_above_measured_percent": 6.7, "vCPU_hours": 1.5, "longest_run": "Our DFT code, B3LYP relaxation (20 atoms, 20 k-points, 5 steps): 2.8 min on 16 vCPUs (AMD EPYC)"}, {"method": "HSE06", "program": "our DFT code", "values": {"volume": 23.41, "a": 10.077, "b": 4.26, "c": 10.905}, "minus_measured": {"volume": 0.23, "a": 0.067, "b": 0.014, "c": -0.005}, "volume_above_measured_percent": 1.0, "vCPU_hours": 1.1, "longest_run": "Our DFT code, HSE06 relaxation (20 atoms, 20 k-points, 4 steps): 90 s on 16 vCPUs (Intel Xeon)"}, {"method": "HSE06", "program": "VASP 6.6.1", "values": {"volume": 23.29, "a": 10.056, "b": 4.248, "c": 10.904}, "minus_measured": {"volume": 0.11, "a": 0.046, "b": 0.002, "c": -0.006}, "volume_above_measured_percent": 0.5}, {"method": "HSE06+D3", "program": "our DFT code", "values": {"volume": 22.06, "a": 9.827, "b": 4.178, "c": 10.745}, "minus_measured": {"volume": -1.12, "a": -0.183, "b": -0.068, "c": -0.165}, "volume_above_measured_percent": -4.9, "vCPU_hours": 1.6, "longest_run": "Our DFT code, HSE06+D3 relaxation (20 atoms, 20 k-points, 5 steps): 3.4 min on 16 vCPUs (AMD EPYC)"}, {"method": "HSEsol", "program": "our DFT code", "values": {"volume": 22.56, "a": 9.935, "b": 4.211, "c": 10.785}, "minus_measured": {"volume": -0.62, "a": -0.075, "b": -0.035, "c": -0.125}, "volume_above_measured_percent": -2.7, "vCPU_hours": 3.3, "longest_run": "Our DFT code, HSEsol relaxation (20 atoms, 20 k-points, 4 steps): 8.9 min on 16 vCPUs (AMD EPYC)"}, {"method": "PBE0", "program": "our DFT code", "values": {"volume": 23.36, "a": 10.068, "b": 4.258, "c": 10.897}, "minus_measured": {"volume": 0.18, "a": 0.058, "b": 0.012, "c": -0.013}, "volume_above_measured_percent": 0.7, "vCPU_hours": 1.3, "longest_run": "Our DFT code, PBE0 relaxation (20 atoms, 20 k-points, 5 steps): 1.7 min on 16 vCPUs (Intel Xeon)"}, {"method": "r²SCAN0", "program": "our DFT code", "values": {"volume": 23.08, "a": 10.022, "b": 4.24, "c": 10.861}, "minus_measured": {"volume": -0.1, "a": 0.012, "b": -0.006, "c": -0.049}, "volume_above_measured_percent": -0.5, "vCPU_hours": 1.2, "longest_run": "Our DFT code, r²SCAN0 relaxation (20 atoms, 20 k-points, 4 steps): 87 s on 16 vCPUs (AMD EPYC)"}, {"method": "r²SCANh", "program": "our DFT code", "values": {"volume": 23.14, "a": 10.029, "b": 4.248, "c": 10.862}, "minus_measured": {"volume": -0.04, "a": 0.019, "b": 0.002, "c": -0.048}, "volume_above_measured_percent": -0.2, "vCPU_hours": 2.0, "longest_run": "Our DFT code, r²SCANh relaxation (20 atoms, 20 k-points, 4 steps): 4.8 min on 16 vCPUs (Intel Xeon)"}]}, "without_a_value": [{"methods": ["OFR2 in VASP"], "why": "Our set-up doesn't run it."}]}